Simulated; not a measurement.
{"formula": "Sb", "space_group": "R-3m", "property": "cell", "units": {"volume": "Å³ per atom", "a": "Å", "c": "Å"}, "notes": ["The measured volume is a single paper's, mostly at room temperature, and other papers' can differ from it by 1 or 2%.", "A calculated cell leaves out zero-point and thermal expansion, unless its method names them.", "The starting structure is a measured one from the Crystallography Open Database, with 2 atoms in the primitive cell.", "A method without structure_from relaxed the crystal itself. Its time sums all of its runs on this crystal, with any search of magnetic orders. A method with structure_from starts from that ground state, whose runs its time leaves out, and so does one with relaxed_again_from, which then relaxes the crystal by its own method. Runs on elements and free atoms, which many crystals share, are mostly left out too. Machines differ, so like runs' times can differ severalfold. K-points are counted before symmetry."], "measured": [{"quantity": "volume", "value": 30.2, "conditions": "at 299 K", "source": "Schiferl and Barrett, Journal of Applied Crystallography, 1969; COD 9009655"}, {"quantity": "a", "value": 4.308, "conditions": "at 299 K", "source": "Schiferl and Barrett, Journal of Applied Crystallography, 1969; COD 9009655"}, {"quantity": "c", "value": 11.274, "conditions": "at 299 K", "source": "Schiferl and Barrett, Journal of Applied Crystallography, 1969; COD 9009655"}], "calculated": {"the local density approximation": [{"method": "LDA", "program": "our DFT code", "values": {"volume": 29.14, "a": 4.293, "c": 10.952}, "minus_measured": {"volume": -1.06, "a": -0.015, "c": -0.322}, "volume_above_measured_percent": -3.5, "vCPU_hours": 0.092, "longest_run": "Our DFT code, LDA relaxation (2 atoms, 3,584 k-points, 6 steps): 35 s on 4 vCPUs (Intel Xeon)"}], "GGAs": [{"method": "AM05", "program": "VASP 6.6.1", "values": {"volume": 30.06, "a": 4.326, "c": 11.132}, "minus_measured": {"volume": -0.14, "a": 0.018, "c": -0.142}, "volume_above_measured_percent": -0.5}, {"method": "BLYP", "program": "our DFT code", "caution": "Some of these results are doubtful; see the notes after them.", "values": {"volume": 82.73}, "minus_measured": {"volume": 52.53}, "volume_above_measured_percent": 173.9, "vCPU_hours": 0.12, "longest_run": "Our DFT code, BLYP relaxation (2 atoms, 338 k-points, 17 steps): 36 s on 4 vCPUs (Intel Xeon)", "notes_on_the_results": {"notes": ["Its relaxation moved far from the starting structure, so its bonding may differ from the real crystal's.", "Its layers, chains or molecules are all but unbound in this functional, so its volume probably depends on where the relaxation stopped."]}}, {"method": "PBE", "program": "our DFT code", "values": {"volume": 31.87, "a": 4.375, "c": 11.536}, "minus_measured": {"volume": 1.67, "a": 0.067, "c": 0.262}, "volume_above_measured_percent": 5.5, "vCPU_hours": 0.092, "longest_run": "Our DFT code, PBE relaxation (2 atoms, 15×15×15 k-mesh, 5 steps): 29 s on 4 vCPUs (Intel Xeon)"}, {"method": "PBEsol", "program": "our DFT code", "values": {"volume": 29.79, "a": 4.321, "c": 11.055}, "minus_measured": {"volume": -0.41, "a": 0.013, "c": -0.219}, "volume_above_measured_percent": -1.4, "vCPU_hours": 0.097, "longest_run": "Our DFT code, PBEsol relaxation (2 atoms, 15×15×15 k-mesh, 6 steps): 31 s on 4 vCPUs (Intel Xeon)"}, {"method": "revPBE", "program": "our DFT code", "values": {"volume": 32.91, "a": 4.392, "c": 11.822}, "minus_measured": {"volume": 2.71, "a": 0.084, "c": 0.548}, "volume_above_measured_percent": 9.0, "vCPU_hours": 0.092, "longest_run": "Our DFT code, revPBE relaxation (2 atoms, 15×15×15 k-mesh, 5 steps): 30 s on 4 vCPUs (Intel Xeon)"}, {"method": "RPBE", "program": "our DFT code", "values": {"volume": 33.43, "a": 4.398, "c": 11.978}, "minus_measured": {"volume": 3.23, "a": 0.09, "c": 0.704}, "volume_above_measured_percent": 10.7, "vCPU_hours": 0.11, "longest_run": "Our DFT code, RPBE relaxation (2 atoms, 15×15×15 k-mesh, 6 steps): 39 s on 4 vCPUs (Intel Xeon)"}], "GGAs with dispersion forces": [{"method": "BEEF-vdW", "program": "VASP 6.6.1", "values": {"volume": 34.25, "a": 4.386, "c": 12.333}, "minus_measured": {"volume": 4.05, "a": 0.078, "c": 1.059}, "volume_above_measured_percent": 13.4}, {"method": "optB86b-vdW", "program": "VASP 6.6.1", "values": {"volume": 31.01, "a": 4.359, "c": 11.307}, "minus_measured": {"volume": 0.81, "a": 0.051, "c": 0.033}, "volume_above_measured_percent": 2.7}, {"method": "optB88-vdW", "program": "VASP 6.6.1", "values": {"volume": 32.08, "a": 4.386, "c": 11.555}, "minus_measured": {"volume": 1.88, "a": 0.078, "c": 0.281}, "volume_above_measured_percent": 6.2}, {"method": "PBE+D3", "program": "our DFT code", "values": {"volume": 29.74, "a": 4.322, "c": 11.03}, "minus_measured": {"volume": -0.46, "a": 0.014, "c": -0.244}, "volume_above_measured_percent": -1.5, "vCPU_hours": 0.097, "longest_run": "Our DFT code, PBE+D3 relaxation (2 atoms, 15×15×15 k-mesh, 6 steps): 31 s on 4 vCPUs (Intel Xeon)"}, {"method": "rev-vdW-DF2", "program": "VASP 6.6.1", "values": {"volume": 31.3, "a": 4.368, "c": 11.368}, "minus_measured": {"volume": 1.1, "a": 0.06, "c": 0.094}, "volume_above_measured_percent": 3.7}, {"method": "revPBE+D3", "program": "our DFT code", "values": {"volume": 28.78, "a": 4.293, "c": 10.823}, "minus_measured": {"volume": -1.42, "a": -0.015, "c": -0.451}, "volume_above_measured_percent": -4.7, "vCPU_hours": 0.1, "longest_run": "Our DFT code, revPBE+D3 relaxation (2 atoms, 16×16×16 k-mesh, 5 steps): 31 s on 4 vCPUs (Intel Xeon)"}, {"method": "rVV10", "program": "VASP 6.6.1", "values": {"volume": 33.01, "a": 4.425, "c": 11.678}, "minus_measured": {"volume": 2.81, "a": 0.117, "c": 0.404}, "volume_above_measured_percent": 9.3}, {"method": "vdW-DF-cx", "program": "VASP 6.6.1", "values": {"volume": 30.27, "a": 4.336, "c": 11.153}, "minus_measured": {"volume": 0.07, "a": 0.028, "c": -0.121}, "volume_above_measured_percent": 0.2}, {"method": "vdW-DF2", "program": "VASP 6.6.1", "values": {"volume": 38.3, "a": 4.47, "c": 13.283}, "minus_measured": {"volume": 8.1, "a": 0.162, "c": 2.009}, "volume_above_measured_percent": 26.8}, {"method": "vdW-DF3-opt2", "program": "VASP 6.6.1", "values": {"volume": 31.11, "a": 4.363, "c": 11.325}, "minus_measured": {"volume": 0.91, "a": 0.055, "c": 0.051}, "volume_above_measured_percent": 3.0}], "meta-GGAs": [{"method": "LAK", "program": "VASP 6.6.1", "caution": "Some of these results are doubtful; see the notes after them.", "values": {"volume": 37.47, "a": 4.351, "c": 13.716}, "minus_measured": {"volume": 7.27, "a": 0.043, "c": 2.442}, "volume_above_measured_percent": 24.1, "notes_on_the_results": {"notes": ["Its relaxation moved far from the starting structure, so its bonding may differ from the real crystal's."]}}, {"method": "MS2", "program": "VASP 6.6.1", "values": {"volume": 29.38, "a": 4.312, "c": 10.947}, "minus_measured": {"volume": -0.82, "a": 0.004, "c": -0.327}, "volume_above_measured_percent": -2.7, "notes_on_the_results": {"notes": ["With the PAW file Sb_sv_GW, MS2's forces can be rough on this run's grid, so the atoms' positions and the cell may be slightly off."]}}, {"method": "OFR2", "program": "VASP 6.6.1", "values": {"volume": 30.11, "a": 4.318, "c": 11.189}, "minus_measured": {"volume": -0.09, "a": 0.01, "c": -0.085}, "volume_above_measured_percent": -0.3}, {"method": "revTPSS", "program": "VASP 6.6.1", "values": {"volume": 30.31, "a": 4.325, "c": 11.227}, "minus_measured": {"volume": 0.11, "a": 0.017, "c": -0.047}, "volume_above_measured_percent": 0.4}, {"method": "r²SCAN", "program": "our DFT code", "values": {"volume": 31.58, "a": 4.34, "c": 11.615}, "minus_measured": {"volume": 1.38, "a": 0.032, "c": 0.341}, "volume_above_measured_percent": 4.6, "vCPU_hours": 0.15, "longest_run": "Our DFT code, r²SCAN relaxation (2 atoms, 15×15×15 k-mesh, 5 steps): 42 s on 4 vCPUs (Intel Xeon)"}, {"method": "r²SCAN", "program": "VASP 6.6.1", "values": {"volume": 31.63, "a": 4.343, "c": 11.617}, "minus_measured": {"volume": 1.43, "a": 0.035, "c": 0.343}, "volume_above_measured_percent": 4.7}, {"method": "r²SCAN+D3", "program": "our DFT code", "values": {"volume": 30.5, "a": 4.321, "c": 11.317}, "minus_measured": {"volume": 0.3, "a": 0.013, "c": 0.043}, "volume_above_measured_percent": 1.0, "vCPU_hours": 0.16, "longest_run": "Our DFT code, r²SCAN+D3 relaxation (2 atoms, 15×15×15 k-mesh, 5 steps): 51 s on 4 vCPUs (Intel Xeon)"}, {"method": "r²SCAN+D4", "program": "our DFT code", "values": {"volume": 30.8, "a": 4.327, "c": 11.399}, "minus_measured": {"volume": 0.6, "a": 0.019, "c": 0.125}, "volume_above_measured_percent": 2.0, "vCPU_hours": 0.15, "longest_run": "Our DFT code, r²SCAN+D4 relaxation (2 atoms, 15×15×15 k-mesh, 5 steps): 52 s on 4 vCPUs (Intel Xeon)"}, {"method": "r²SCAN+rVV10", "program": "our DFT code", "values": {"volume": 30.66, "a": 4.328, "c": 11.342}, "minus_measured": {"volume": 0.46, "a": 0.02, "c": 0.068}, "volume_above_measured_percent": 1.5, "vCPU_hours": 0.34, "longest_run": "Our DFT code, r²SCAN+rVV10 relaxation (2 atoms, 12×12×12 k-mesh, 6 steps): 57 s on 4 vCPUs (AMD EPYC)"}, {"method": "SCAN", "program": "VASP 6.6.1", "values": {"volume": 29.64, "a": 4.341, "c": 10.896}, "minus_measured": {"volume": -0.56, "a": 0.033, "c": -0.378}, "volume_above_measured_percent": -1.9}, {"method": "r²SCAN+rVV10, at 300 K with vibrations", "program": "Our DFT code; the learned potential PET-OMAD; the learned potential PET-MAD; the learned potential PET-OMat", "structure_from": "r²SCAN+rVV10", "calculation": "quasi-harmonic phonons", "notes": ["Learned potentials only chose its wavevectors and screened its stability."], "values": {"volume": 31.0}, "details": {"volume": "and 30.66 without them"}, "minus_measured": {"volume": 0.8}, "vCPU_hours": 12, "longest_run": "Our DFT code, r²SCAN+rVV10 single point (8 atoms, 128 k-points): 96 s on 16 vCPUs (Intel Xeon)"}], "hybrid functionals": [{"method": "B3LYP", "program": "our DFT code", "caution": "Some of these results are doubtful; see the notes after them.", "values": {"volume": 75.33}, "minus_measured": {"volume": 45.13}, "volume_above_measured_percent": 149.4, "vCPU_hours": 35, "longest_run": "Our DFT code, B3LYP relaxation, unconverged (2 atoms, 9×9×9 k-mesh, 40 steps): 87 min on 16 vCPUs (AMD EPYC)", "notes_on_the_results": {"notes": ["Its relaxation moved far from the starting structure, so its bonding may differ from the real crystal's.", "Its layers, chains or molecules are all but unbound in this functional, so its volume probably depends on where the relaxation stopped."]}}, {"method": "HSE06+D3", "program": "our DFT code", "values": {"volume": 28.61, "a": 4.256, "c": 10.944}, "minus_measured": {"volume": -1.59, "a": -0.052, "c": -0.33}, "volume_above_measured_percent": -5.3, "vCPU_hours": 1.1, "longest_run": "Our DFT code, HSE06+D3 relaxation (2 atoms, 9×9×9 k-mesh, 7 steps): 3.4 min on 16 vCPUs (AMD EPYC)"}, {"method": "HSEsol", "program": "our DFT code", "values": {"volume": 29.89, "a": 4.29, "c": 11.256}, "minus_measured": {"volume": -0.31, "a": -0.018, "c": -0.018}, "volume_above_measured_percent": -1.0, "vCPU_hours": 0.89, "longest_run": "Our DFT code, HSEsol relaxation (2 atoms, 9×9×9 k-mesh, 7 steps): 2.3 min on 16 vCPUs (AMD EPYC)"}, {"method": "PBE0", "program": "our DFT code", "values": {"volume": 31.38, "a": 4.308, "c": 11.713}, "minus_measured": {"volume": 1.18, "a": 0.0, "c": 0.439}, "volume_above_measured_percent": 3.9, "vCPU_hours": 0.97, "longest_run": "Our DFT code, PBE0 relaxation (2 atoms, 9×9×9 k-mesh, 7 steps): 2.3 min on 16 vCPUs (AMD EPYC)"}, {"method": "r²SCAN0", "program": "our DFT code", "values": {"volume": 31.54, "a": 4.29, "c": 11.874}, "minus_measured": {"volume": 1.34, "a": -0.018, "c": 0.6}, "volume_above_measured_percent": 4.4, "vCPU_hours": 1.3, "longest_run": "Our DFT code, r²SCAN0 relaxation (2 atoms, 9×9×9 k-mesh, 7 steps): 3.7 min on 16 vCPUs (AMD EPYC)"}, {"method": "r²SCANh", "program": "our DFT code", "values": {"volume": 31.57, "a": 4.322, "c": 11.707}, "minus_measured": {"volume": 1.37, "a": 0.014, "c": 0.433}, "volume_above_measured_percent": 4.5, "vCPU_hours": 1.2, "longest_run": "Our DFT code, r²SCANh relaxation (2 atoms, 9×9×9 k-mesh, 6 steps): 3.5 min on 16 vCPUs (Intel Xeon)"}]}, "without_a_value": [{"methods": ["AFQMC on the volume"], "why": "Our set-up doesn't run it: As it's set up here, AFQMC walks closed shells at one k-point, so it takes only an insulator without moments, and this crystal isn't one."}]}